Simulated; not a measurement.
{"formula": "CsDyCdSe3", "space_group": "Cmcm", "property": "cell", "units": {"volume": "Å³ per atom", "a": "Å", "b": "Å", "c": "Å"}, "notes": ["The measured volume is a single paper's, mostly at room temperature, and other papers' can differ from it by 1 or 2%.", "A calculated cell leaves out zero-point and thermal expansion, unless its method names them.", "The starting structure is a measured one from the Crystallography Open Database, with 12 atoms in the primitive cell.", "Our PAW files hold the 4f electrons of Dy in the core, as those of a trivalent ion, so its 4f moments and levels are left out unless a method treats that shell by name.", "A method without structure_from relaxed the crystal itself. Its time sums all of its runs on this crystal, with any search of magnetic orders. A method with structure_from starts from that ground state, whose runs its time leaves out, and so does one with relaxed_again_from, which then relaxes the crystal by its own method. Runs on elements and free atoms, which many crystals share, are mostly left out too. Machines differ, so like runs' times can differ severalfold. K-points are counted before symmetry."], "measured": [{"quantity": "volume", "value": 31.0, "conditions": "at 153 K", "source": "Mitchell et al., Inorganic Chemistry, 2003; COD 4313794"}, {"quantity": "a", "value": 4.242, "conditions": "at 153 K", "source": "Mitchell et al., Inorganic Chemistry, 2003; COD 4313794"}, {"quantity": "b", "value": 15.827, "conditions": "at 153 K", "source": "Mitchell et al., Inorganic Chemistry, 2003; COD 4313794"}, {"quantity": "c", "value": 11.083, "conditions": "at 153 K", "source": "Mitchell et al., Inorganic Chemistry, 2003; COD 4313794"}], "calculated": {"the local density approximation": [{"method": "LDA", "program": "our DFT code", "values": {"volume": 28.94, "a": 4.157, "b": 15.464, "c": 10.804}, "minus_measured": {"volume": -2.06, "a": -0.085, "b": -0.363, "c": -0.279}, "volume_above_measured_percent": -6.7, "vCPU_hours": 0.15, "longest_run": "Our DFT code, LDA relaxation (12 atoms, 48 k-points, 8 steps): 65 s on 4 vCPUs (AMD EPYC)"}], "GGAs": [{"method": "AM05", "program": "VASP 6.6.1", "values": {"volume": 31.48, "a": 4.239, "b": 16.183, "c": 11.012}, "minus_measured": {"volume": 0.48, "a": -0.003, "b": 0.356, "c": -0.071}, "volume_above_measured_percent": 1.5}, {"method": "BLYP", "program": "our DFT code", "values": {"volume": 35.39, "a": 4.395, "b": 16.836, "c": 11.477}, "minus_measured": {"volume": 4.39, "a": 0.153, "b": 1.009, "c": 0.394}, "volume_above_measured_percent": 14.1, "vCPU_hours": 0.2, "longest_run": "Our DFT code, BLYP relaxation (12 atoms, 24 k-points, 7 steps): 58 s on 4 vCPUs (AMD EPYC)"}, {"method": "PBE", "program": "VASP 6.6.1", "values": {"volume": 32.82, "a": 4.301, "b": 16.368, "c": 11.188}, "minus_measured": {"volume": 1.82, "a": 0.059, "b": 0.541, "c": 0.105}, "volume_above_measured_percent": 5.9}, {"method": "PBE", "program": "our DFT code", "values": {"volume": 32.82, "a": 4.299, "b": 16.366, "c": 11.195}, "minus_measured": {"volume": 1.82, "a": 0.057, "b": 0.539, "c": 0.112}, "volume_above_measured_percent": 5.9, "vCPU_hours": 0.11, "longest_run": "Our DFT code, PBE relaxation (12 atoms, 24 k-points, 6 steps): 43 s on 4 vCPUs (AMD EPYC)"}, {"method": "PBEsol", "program": "our DFT code", "values": {"volume": 30.48, "a": 4.213, "b": 15.854, "c": 10.955}, "minus_measured": {"volume": -0.52, "a": -0.029, "b": 0.027, "c": -0.128}, "volume_above_measured_percent": -1.7, "vCPU_hours": 0.13, "longest_run": "Our DFT code, PBEsol relaxation (12 atoms, 24 k-points, 6 steps): 46 s on 4 vCPUs (AMD EPYC)"}, {"method": "PBEsol", "program": "VASP 6.6.1", "values": {"volume": 30.51, "a": 4.216, "b": 15.855, "c": 10.955}, "minus_measured": {"volume": -0.49, "a": -0.026, "b": 0.028, "c": -0.128}, "volume_above_measured_percent": -1.6}, {"method": "revPBE", "program": "our DFT code", "values": {"volume": 34.58, "a": 4.352, "b": 16.819, "c": 11.338}, "minus_measured": {"volume": 3.58, "a": 0.11, "b": 0.992, "c": 0.255}, "volume_above_measured_percent": 11.5, "vCPU_hours": 0.15, "longest_run": "Our DFT code, revPBE relaxation (12 atoms, 24 k-points, 7 steps): 57 s on 4 vCPUs (AMD EPYC)"}, {"method": "RPBE", "program": "our DFT code", "values": {"volume": 35.11, "a": 4.37, "b": 16.929, "c": 11.391}, "minus_measured": {"volume": 4.11, "a": 0.128, "b": 1.102, "c": 0.308}, "volume_above_measured_percent": 13.2, "vCPU_hours": 0.21, "longest_run": "Our DFT code, RPBE relaxation (12 atoms, 24 k-points, 9 steps): 68 s on 4 vCPUs (AMD EPYC)"}], "GGAs with dispersion forces": [{"method": "BEEF-vdW", "program": "VASP 6.6.1", "values": {"volume": 33.39, "a": 4.325, "b": 16.443, "c": 11.268}, "minus_measured": {"volume": 2.39, "a": 0.083, "b": 0.616, "c": 0.185}, "volume_above_measured_percent": 7.7}, {"method": "optB86b-vdW", "program": "VASP 6.6.1", "values": {"volume": 30.85, "a": 4.24, "b": 15.821, "c": 11.039}, "minus_measured": {"volume": -0.15, "a": -0.002, "b": -0.006, "c": -0.044}, "volume_above_measured_percent": -0.5}, {"method": "optB88-vdW", "program": "VASP 6.6.1", "values": {"volume": 31.4, "a": 4.267, "b": 15.888, "c": 11.116}, "minus_measured": {"volume": 0.4, "a": 0.025, "b": 0.061, "c": 0.033}, "volume_above_measured_percent": 1.3}, {"method": "PBE+D3", "program": "our DFT code", "values": {"volume": 30.78, "a": 4.226, "b": 15.869, "c": 11.015}, "minus_measured": {"volume": -0.22, "a": -0.016, "b": 0.042, "c": -0.068}, "volume_above_measured_percent": -0.7, "vCPU_hours": 0.12, "longest_run": "Our DFT code, PBE+D3 relaxation (12 atoms, 24 k-points, 7 steps): 46 s on 4 vCPUs (AMD EPYC)"}, {"method": "rev-vdW-DF2", "program": "VASP 6.6.1", "values": {"volume": 30.99, "a": 4.246, "b": 15.851, "c": 11.052}, "minus_measured": {"volume": -0.01, "a": 0.004, "b": 0.024, "c": -0.031}, "volume_above_measured_percent": 0.0}, {"method": "revPBE+D3", "program": "our DFT code", "values": {"volume": 30.66, "a": 4.204, "b": 15.921, "c": 10.993}, "minus_measured": {"volume": -0.34, "a": -0.038, "b": 0.094, "c": -0.09}, "volume_above_measured_percent": -1.1, "vCPU_hours": 0.12, "longest_run": "Our DFT code, revPBE+D3 relaxation (12 atoms, 24 k-points, 7 steps): 48 s on 4 vCPUs (AMD EPYC)"}, {"method": "rVV10", "program": "VASP 6.6.1", "values": {"volume": 31.86, "a": 4.303, "b": 15.856, "c": 11.206}, "minus_measured": {"volume": 0.86, "a": 0.061, "b": 0.029, "c": 0.123}, "volume_above_measured_percent": 2.8}, {"method": "vdW-DF-cx", "program": "VASP 6.6.1", "values": {"volume": 30.46, "a": 4.219, "b": 15.784, "c": 10.979}, "minus_measured": {"volume": -0.54, "a": -0.023, "b": -0.043, "c": -0.104}, "volume_above_measured_percent": -1.8}, {"method": "vdW-DF2", "program": "VASP 6.6.1", "values": {"volume": 34.49, "a": 4.402, "b": 16.373, "c": 11.484}, "minus_measured": {"volume": 3.49, "a": 0.16, "b": 0.546, "c": 0.401}, "volume_above_measured_percent": 11.2}, {"method": "vdW-DF3-opt2", "program": "VASP 6.6.1", "values": {"volume": 30.66, "a": 4.234, "b": 15.769, "c": 11.02}, "minus_measured": {"volume": -0.34, "a": -0.008, "b": -0.058, "c": -0.063}, "volume_above_measured_percent": -1.1}], "meta-GGAs": [{"method": "LAK", "program": "VASP 6.6.1", "values": {"volume": 32.96, "a": 4.332, "b": 16.155, "c": 11.302}, "minus_measured": {"volume": 1.96, "a": 0.09, "b": 0.328, "c": 0.219}, "volume_above_measured_percent": 6.3}, {"method": "MS2", "program": "VASP 6.6.1", "values": {"volume": 31.52, "a": 4.246, "b": 16.136, "c": 11.044}, "minus_measured": {"volume": 0.52, "a": 0.004, "b": 0.309, "c": -0.039}, "volume_above_measured_percent": 1.7}, {"method": "revTPSS", "program": "VASP 6.6.1", "values": {"volume": 31.67, "a": 4.252, "b": 16.191, "c": 11.042}, "minus_measured": {"volume": 0.67, "a": 0.01, "b": 0.364, "c": -0.041}, "volume_above_measured_percent": 2.2}, {"method": "r²SCAN", "program": "our DFT code", "values": {"volume": 31.97, "a": 4.269, "b": 16.134, "c": 11.14}, "minus_measured": {"volume": 0.97, "a": 0.027, "b": 0.307, "c": 0.057}, "volume_above_measured_percent": 3.1, "vCPU_hours": 0.18, "longest_run": "Our DFT code, r²SCAN single point (12 atoms, 24 k-points, spin-polarised): 32 s on 4 vCPUs (AMD EPYC)"}, {"method": "r²SCAN", "program": "VASP 6.6.1", "values": {"volume": 31.97, "a": 4.271, "b": 16.122, "c": 11.143}, "minus_measured": {"volume": 0.97, "a": 0.029, "b": 0.295, "c": 0.06}, "volume_above_measured_percent": 3.1}, {"method": "r²SCAN+D3", "program": "our DFT code", "values": {"volume": 31.03, "a": 4.24, "b": 15.873, "c": 11.066}, "minus_measured": {"volume": 0.03, "a": -0.002, "b": 0.046, "c": -0.017}, "volume_above_measured_percent": 0.1, "vCPU_hours": 0.12, "longest_run": "Our DFT code, r²SCAN+D3 single point (12 atoms, 24 k-points, spin-polarised): 24 s on 4 vCPUs (AMD EPYC)"}, {"method": "r²SCAN+D4", "program": "our DFT code", "values": {"volume": 31.41, "a": 4.25, "b": 15.984, "c": 11.098}, "minus_measured": {"volume": 0.41, "a": 0.008, "b": 0.157, "c": 0.015}, "volume_above_measured_percent": 1.3, "vCPU_hours": 0.13, "longest_run": "Our DFT code, r²SCAN+D4 single point (12 atoms, 24 k-points, spin-polarised): 25 s on 4 vCPUs (AMD EPYC)"}, {"method": "r²SCAN+rVV10", "program": "our DFT code", "values": {"volume": 30.91, "a": 4.239, "b": 15.825, "c": 11.058}, "minus_measured": {"volume": -0.09, "a": -0.003, "b": -0.002, "c": -0.025}, "volume_above_measured_percent": -0.3, "vCPU_hours": 0.14, "longest_run": "Our DFT code, r²SCAN+rVV10 single point (12 atoms, 120 k-points): 26 s on 4 vCPUs (AMD EPYC)"}, {"method": "SCAN", "program": "VASP 6.6.1", "values": {"volume": 31.55, "a": 4.251, "b": 16.063, "c": 11.087}, "minus_measured": {"volume": 0.55, "a": 0.009, "b": 0.236, "c": 0.004}, "volume_above_measured_percent": 1.7}], "hybrid functionals": [{"method": "B3LYP", "program": "our DFT code", "values": {"volume": 34.35, "a": 4.356, "b": 16.63, "c": 11.379}, "minus_measured": {"volume": 3.35, "a": 0.114, "b": 0.803, "c": 0.296}, "volume_above_measured_percent": 10.8, "vCPU_hours": 3.2, "longest_run": "Our DFT code, B3LYP relaxation (12 atoms, 20 k-points, 8 steps): 10 min on 16 vCPUs (AMD EPYC)"}, {"method": "HSE06", "program": "our DFT code", "values": {"volume": 32.3, "a": 4.284, "b": 16.216, "c": 11.159}, "minus_measured": {"volume": 1.3, "a": 0.042, "b": 0.389, "c": 0.076}, "volume_above_measured_percent": 4.2, "vCPU_hours": 1.6, "longest_run": "Our DFT code, HSE06 relaxation (12 atoms, 20 k-points, 4 steps): 3.9 min on 16 vCPUs (AMD EPYC)"}, {"method": "HSE06+D3", "program": "our DFT code", "values": {"volume": 29.62, "a": 4.186, "b": 15.535, "c": 10.933}, "minus_measured": {"volume": -1.38, "a": -0.056, "b": -0.292, "c": -0.15}, "volume_above_measured_percent": -4.5, "vCPU_hours": 2.4, "longest_run": "Our DFT code, HSE06+D3 relaxation (12 atoms, 20 k-points, 6 steps): 6.4 min on 16 vCPUs (Intel Xeon)"}, {"method": "HSEsol", "program": "our DFT code", "values": {"volume": 30.72, "a": 4.221, "b": 15.893, "c": 10.99}, "minus_measured": {"volume": -0.28, "a": -0.021, "b": 0.066, "c": -0.093}, "volume_above_measured_percent": -0.9, "vCPU_hours": 4.2, "longest_run": "Our DFT code, HSEsol relaxation (12 atoms, 20 k-points, 6 steps): 13 min on 16 vCPUs (AMD EPYC)"}, {"method": "PBE0", "program": "our DFT code", "values": {"volume": 32.21, "a": 4.279, "b": 16.2, "c": 11.15}, "minus_measured": {"volume": 1.21, "a": 0.037, "b": 0.373, "c": 0.067}, "volume_above_measured_percent": 3.9, "vCPU_hours": 1.3, "longest_run": "Our DFT code, PBE0 relaxation (12 atoms, 20 k-points, 4 steps): 3.2 min on 16 vCPUs (AMD EPYC)"}, {"method": "r²SCAN0", "program": "our DFT code", "values": {"volume": 31.84, "a": 4.262, "b": 16.104, "c": 11.133}, "minus_measured": {"volume": 0.84, "a": 0.02, "b": 0.277, "c": 0.05}, "volume_above_measured_percent": 2.7, "vCPU_hours": 1.6, "longest_run": "Our DFT code, r²SCAN0 relaxation (12 atoms, 20 k-points, 4 steps): 3.4 min on 16 vCPUs (AMD EPYC)"}, {"method": "r²SCANh", "program": "our DFT code", "values": {"volume": 31.92, "a": 4.267, "b": 16.121, "c": 11.136}, "minus_measured": {"volume": 0.92, "a": 0.025, "b": 0.294, "c": 0.053}, "volume_above_measured_percent": 2.9, "vCPU_hours": 2.2, "longest_run": "Our DFT code, r²SCANh relaxation (12 atoms, 20 k-points, 4 steps): 5.5 min on 16 vCPUs (Intel Xeon)"}]}, "without_a_value": [{"methods": ["HSE06 in VASP"], "why": "Our set-up doesn't run it."}, {"methods": ["r²SCAN in ABINIT"], "why": "Our set-up doesn't run it."}, {"methods": ["r²SCAN-L in VASP"], "why": "Our set-up doesn't run it."}, {"methods": ["OFR2 in VASP"], "why": "Our set-up doesn't run it."}]}